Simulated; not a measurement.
{"formula": "NiSe2", "space_group": "Pa-3", "property": "cell", "units": {"volume": "Å³ per atom", "a": "Å"}, "notes": ["The measured volume is a single paper's, mostly at room temperature, and other papers' can differ from it by 1 or 2%.", "A calculated cell leaves out zero-point and thermal expansion, unless its method names them.", "The starting structure is a measured one from the Crystallography Open Database, with 12 atoms in the primitive cell.", "The ground states with a U are in PBE+U (U = 6.2 eV on Ni).", "Each ground state has the lowest of a few collinear magnetic orders, which needn't be the real crystal's.", "A method without structure_from relaxed the crystal itself. Its time sums all of its runs on this crystal, with any search of magnetic orders. A method with structure_from starts from that ground state, whose runs its time leaves out, and so does one with relaxed_again_from, which then relaxes the crystal by its own method. Runs on elements and free atoms, which many crystals share, are mostly left out too. Machines differ, so like runs' times can differ severalfold. K-points are counted before symmetry."], "notes_on_several_methods": [{"methods": ["BLYP", "RPBE", "vdW-DF2", "MS2", "r²SCAN in ABINIT 10.8.3", "r²SCAN+D3", "r²SCAN+rVV10"], "note": "The ground state's runs didn't search the filling of the open d or f shell, so a state of lower energy, perhaps with a gap, may have been missed."}], "measured": [{"quantity": "volume", "value": 17.65, "conditions": "at an unlisted temperature", "source": "Adachi et al., Journal of the Physical Society of Japan 26, 631, 1969; COD 1537617"}, {"quantity": "a", "value": 5.961, "conditions": "at an unlisted temperature", "source": "Adachi et al., Journal of the Physical Society of Japan 26, 631, 1969; COD 1537617"}], "calculated": {"learned potentials": [{"method": "MACE-MPA-0 (a learned potential that was trained on PBE), at its own relaxed structure and not DFT's", "program": "UPET 0.3.1; MACE 0.3.16; ASE 3.30", "calculation": "a look by learned potentials", "values": {"volume": 17.34}, "minus_measured": {"volume": -0.31}, "vCPU_hours": 0.34, "longest_run": "The learned potentials MACE-MPA-0, PET-MAD, PET-OMat and PET-OMATPES, relaxation in each (20 atoms): 36 s on 4 vCPUs (AMD EPYC)", "time_is_shared_with": ["PET-OMATPES", "PET-OMat"]}, {"method": "PET-OMat (a learned potential that was trained on PBE), at its own relaxed structure and not DFT's", "program": "UPET 0.3.1; MACE 0.3.16; ASE 3.30", "calculation": "a look by learned potentials", "values": {"volume": 17.52}, "minus_measured": {"volume": -0.13}, "vCPU_hours": 0.34, "longest_run": "The learned potentials MACE-MPA-0, PET-MAD, PET-OMat and PET-OMATPES, relaxation in each (20 atoms): 36 s on 4 vCPUs (AMD EPYC)", "time_is_shared_with": ["PET-OMATPES", "MACE-MPA-0"]}, {"method": "PET-OMATPES (a learned potential that was trained on r²SCAN), at its own relaxed structure and not DFT's", "program": "UPET 0.3.1; MACE 0.3.16; ASE 3.30", "calculation": "a look by learned potentials", "values": {"volume": 18.2}, "minus_measured": {"volume": 0.55}, "vCPU_hours": 0.34, "longest_run": "The learned potentials MACE-MPA-0, PET-MAD, PET-OMat and PET-OMATPES, relaxation in each (20 atoms): 36 s on 4 vCPUs (AMD EPYC)", "time_is_shared_with": ["PET-OMat", "MACE-MPA-0"]}], "the local density approximation": [{"method": "LDA", "program": "our DFT code", "values": {"volume": 16.05, "a": 5.775}, "minus_measured": {"volume": -1.6, "a": -0.186}, "volume_above_measured_percent": -9.1, "magnetic_order": "none", "vCPU_hours": 0.74, "longest_run": "Our DFT code, LDA relaxation (12 atoms, 250 k-points, 7 steps): 70 s on 4 vCPUs (Intel Xeon)"}], "GGAs": [{"method": "AM05", "program": "VASP 6.6.1", "values": {"volume": 16.44, "a": 5.821}, "minus_measured": {"volume": -1.21, "a": -0.14}, "volume_above_measured_percent": -6.9, "magnetic_order": "none"}, {"method": "BLYP", "program": "our DFT code", "values": {"volume": 19.3, "a": 6.141}, "minus_measured": {"volume": 1.65, "a": 0.18}, "volume_above_measured_percent": 9.3, "magnetic_order": "antiferromagnetic, undecided", "vCPU_hours": 2.3, "longest_run": "Our DFT code, BLYP single point (24 atoms, 64 k-points, spin-polarised, light settings): 3.4 min on 4 vCPUs (Intel Xeon)"}, {"method": "PBE", "program": "VASP 6.6.1", "values": {"volume": 17.47, "a": 5.94}, "minus_measured": {"volume": -0.18, "a": -0.021}, "volume_above_measured_percent": -1.1, "magnetic_order": "none"}, {"method": "PBE", "program": "our DFT code", "values": {"volume": 17.44, "a": 5.937}, "minus_measured": {"volume": -0.21, "a": -0.024}, "volume_above_measured_percent": -1.2, "magnetic_order": "none", "vCPU_hours": 1.0, "longest_run": "Our DFT code, PBE relaxation (12 atoms, 250 k-points, 6 steps): 86 s on 4 vCPUs (Intel Xeon)"}, {"method": "PBEsol", "program": "our DFT code", "values": {"volume": 16.48, "a": 5.826}, "minus_measured": {"volume": -1.17, "a": -0.135}, "volume_above_measured_percent": -6.7, "magnetic_order": "none", "vCPU_hours": 0.67, "longest_run": "Our DFT code, PBEsol relaxation (12 atoms, 250 k-points, 7 steps): 76 s on 4 vCPUs (Intel Xeon)"}, {"method": "PBEsol", "program": "VASP 6.6.1", "values": {"volume": 16.5, "a": 5.828}, "minus_measured": {"volume": -1.15, "a": -0.133}, "volume_above_measured_percent": -6.5, "magnetic_order": "none"}, {"method": "revPBE", "program": "our DFT code", "values": {"volume": 17.95, "a": 5.994}, "minus_measured": {"volume": 0.3, "a": 0.033}, "volume_above_measured_percent": 1.7, "magnetic_order": "none", "vCPU_hours": 1.6, "longest_run": "Our DFT code, revPBE single point (24 atoms, 128 k-points, spin-polarised, light settings): 2.7 min on 16 vCPUs (Intel Xeon)"}, {"method": "RPBE", "program": "our DFT code", "values": {"volume": 18.23, "a": 6.026}, "minus_measured": {"volume": 0.58, "a": 0.065}, "volume_above_measured_percent": 3.3, "magnetic_order": "antiferromagnetic, undecided", "vCPU_hours": 6.5, "longest_run": "Our DFT code, RPBE relaxation (12 atoms, 432 k-points, spin-polarised, 7 steps): 9.7 min on 16 vCPUs (AMD EPYC)"}], "GGAs with dispersion forces": [{"method": "BEEF-vdW", "program": "VASP 6.6.1", "values": {"volume": 18.16, "a": 6.017}, "minus_measured": {"volume": 0.51, "a": 0.056}, "volume_above_measured_percent": 2.9, "magnetic_order": "none"}, {"method": "optB86b-vdW", "program": "VASP 6.6.1", "values": {"volume": 17.15, "a": 5.904}, "minus_measured": {"volume": -0.5, "a": -0.057}, "volume_above_measured_percent": -2.8, "magnetic_order": "none"}, {"method": "optB88-vdW", "program": "VASP 6.6.1", "values": {"volume": 17.65, "a": 5.96}, "minus_measured": {"volume": 0.0, "a": -0.001}, "volume_above_measured_percent": 0.0, "magnetic_order": "none"}, {"method": "PBE+D3", "program": "our DFT code", "caution": "Some of these results are doubtful; see the notes after them.", "values": {"volume": 16.72, "a": 5.854}, "minus_measured": {"volume": -0.93, "a": -0.107}, "volume_above_measured_percent": -5.3, "magnetic_order": "none", "vCPU_hours": 0.94, "longest_run": "Our DFT code, PBE+D3 relaxation (12 atoms, 250 k-points, 6 steps): 83 s on 4 vCPUs (Intel Xeon)", "notes_on_the_results": {"notes": ["D3's coefficients change steeply with this crystal's size, which may have given it a false cell, energy, modulus or magnetic order."]}}, {"method": "rev-vdW-DF2", "program": "VASP 6.6.1", "values": {"volume": 17.18, "a": 5.908}, "minus_measured": {"volume": -0.47, "a": -0.053}, "volume_above_measured_percent": -2.7, "magnetic_order": "none"}, {"method": "revPBE+D3", "program": "our DFT code", "caution": "Some of these results are doubtful; see the notes after them.", "values": {"volume": 16.43, "a": 5.82}, "minus_measured": {"volume": -1.22, "a": -0.141}, "volume_above_measured_percent": -6.9, "magnetic_order": "none", "vCPU_hours": 0.87, "longest_run": "Our DFT code, revPBE+D3 relaxation (12 atoms, 250 k-points, 6 steps): 83 s on 4 vCPUs (Intel Xeon)", "notes_on_the_results": {"notes": ["D3's coefficients change steeply with this crystal's size, which may have given it a false cell, energy, modulus or magnetic order."]}}, {"method": "rVV10", "program": "VASP 6.6.1", "values": {"volume": 18.28, "a": 6.031}, "minus_measured": {"volume": 0.63, "a": 0.07}, "volume_above_measured_percent": 3.5, "magnetic_order": "none"}, {"method": "vdW-DF-cx", "program": "VASP 6.6.1", "values": {"volume": 16.78, "a": 5.861}, "minus_measured": {"volume": -0.87, "a": -0.1}, "volume_above_measured_percent": -5.0, "magnetic_order": "none"}, {"method": "vdW-DF2", "program": "VASP 6.6.1", "values": {"volume": 20.39, "a": 6.254}, "minus_measured": {"volume": 2.74, "a": 0.293}, "volume_above_measured_percent": 15.5, "magnetic_order": "antiferromagnetic"}, {"method": "vdW-DF3-opt2", "program": "VASP 6.6.1", "values": {"volume": 17.1, "a": 5.898}, "minus_measured": {"volume": -0.55, "a": -0.063}, "volume_above_measured_percent": -3.1, "magnetic_order": "none"}], "meta-GGAs": [{"method": "LAK", "program": "VASP 6.6.1", "values": {"volume": 19.95, "a": 6.209}, "minus_measured": {"volume": 2.3, "a": 0.248}, "volume_above_measured_percent": 13.0, "magnetic_order": "antiferromagnetic"}, {"method": "MS2", "program": "VASP 6.6.1", "notes": ["In our tests on magnetic metals, MS2's runs in VASP on one structure settled in states up to 0.17 eV per atom apart."], "values": {"volume": 17.98, "a": 5.998}, "minus_measured": {"volume": 0.33, "a": 0.037}, "volume_above_measured_percent": 1.9, "magnetic_order": "antiferromagnetic"}, {"method": "revTPSS", "program": "VASP 6.6.1", "values": {"volume": 16.68, "a": 5.85}, "minus_measured": {"volume": -0.97, "a": -0.111}, "volume_above_measured_percent": -5.5, "magnetic_order": "none"}, {"method": "r²SCAN", "program": "our DFT code", "values": {"volume": 18.31, "a": 6.034}, "minus_measured": {"volume": 0.66, "a": 0.073}, "volume_above_measured_percent": 3.7, "magnetic_order": "antiferromagnetic", "vCPU_hours": 9.4, "longest_run": "Our DFT code, r²SCAN single point with band energies (24 atoms, 216 k-points, bands at 96 k-points, spin-polarised): 8.3 min on 16 vCPUs (Intel Xeon)"}, {"method": "r²SCAN", "program": "VASP 6.6.1", "values": {"volume": 18.31, "a": 6.034}, "minus_measured": {"volume": 0.66, "a": 0.073}, "volume_above_measured_percent": 3.7, "magnetic_order": "antiferromagnetic"}, {"method": "r²SCAN", "program": "ABINIT 10.8.3", "values": {"volume": 18.27, "a": 6.03}, "minus_measured": {"volume": 0.62, "a": 0.069}, "volume_above_measured_percent": 3.5, "magnetic_order": "antiferromagnetic"}, {"method": "r²SCAN+D3", "program": "our DFT code", "values": {"volume": 17.84, "a": 5.982}, "minus_measured": {"volume": 0.19, "a": 0.021}, "volume_above_measured_percent": 1.1, "magnetic_order": "antiferromagnetic", "vCPU_hours": 6.9, "longest_run": "Our DFT code, r²SCAN+D3 relaxation (12 atoms, 250 k-points, spin-polarised, 8 steps): 2.9 min on 16 vCPUs (Intel Xeon)"}, {"method": "r²SCAN+D4", "program": "our DFT code", "values": {"volume": 18.02, "a": 6.002}, "minus_measured": {"volume": 0.37, "a": 0.041}, "volume_above_measured_percent": 2.1, "magnetic_order": "antiferromagnetic", "vCPU_hours": 12, "longest_run": "Our DFT code, r²SCAN+D4 single point (12 atoms, 250 k-points, spin-polarised, light settings): 4.9 min on 4 vCPUs (AMD EPYC)"}, {"method": "r²SCAN+rVV10", "program": "our DFT code", "values": {"volume": 17.93, "a": 5.992}, "minus_measured": {"volume": 0.28, "a": 0.031}, "volume_above_measured_percent": 1.6, "magnetic_order": "antiferromagnetic", "vCPU_hours": 5.2, "longest_run": "Our DFT code, r²SCAN+rVV10 single point (12 atoms, 250 k-points, spin-polarised, light settings): 6.2 min on 4 vCPUs (Intel Xeon)"}], "functionals with a Hubbard U": [{"method": "PBE+U", "program": "our DFT code", "values": {"volume": 19.63, "a": 6.176}, "minus_measured": {"volume": 1.98, "a": 0.215}, "volume_above_measured_percent": 11.2, "magnetic_order": "antiferromagnetic", "vCPU_hours": 8.0, "longest_run": "Our DFT code, PBE+U relaxation (12 atoms, 250 k-points, spin-polarised, 9 steps): 5.0 min on 16 vCPUs (AMD EPYC)"}], "hybrid functionals": [{"method": "B3LYP", "program": "our DFT code", "values": {"volume": 19.99, "a": 6.213}, "minus_measured": {"volume": 2.34, "a": 0.252}, "volume_above_measured_percent": 13.2, "magnetic_order": "antiferromagnetic", "vCPU_hours": 15, "longest_run": "Our DFT code, B3LYP single point with band energies (24 atoms, 18 k-points, bands at 7 k-points, spin-polarised): 7.0 min on 32 vCPUs (Intel Xeon)"}, {"method": "HSE06", "program": "our DFT code", "values": {"volume": 18.78, "a": 6.086}, "minus_measured": {"volume": 1.13, "a": 0.125}, "volume_above_measured_percent": 6.4, "magnetic_order": "antiferromagnetic", "vCPU_hours": 45, "longest_run": "Our DFT code, HSE06 relaxation (24 atoms, 16 k-points, spin-polarised, 5 steps): 33 min on 32 vCPUs (Intel Xeon)"}, {"method": "HSE06+D3", "program": "our DFT code", "caution": "Some of these results are doubtful; see the notes after them.", "values": {"volume": 17.79, "a": 5.976}, "minus_measured": {"volume": 0.14, "a": 0.015}, "volume_above_measured_percent": 0.8, "magnetic_order": "antiferromagnetic", "vCPU_hours": 73, "longest_run": "Our DFT code, HSE06+D3 relaxation (12 atoms, 54 k-points, spin-polarised, 5 steps): 46 min on 16 vCPUs (AMD EPYC)", "notes_on_the_results": {"notes": ["D3's coefficients change steeply with this crystal's size, which may have given it a false cell, energy, modulus or magnetic order."]}}, {"method": "HSEsol", "program": "our DFT code", "values": {"volume": 17.94, "a": 5.993}, "minus_measured": {"volume": 0.29, "a": 0.032}, "volume_above_measured_percent": 1.6, "magnetic_order": "antiferromagnetic", "vCPU_hours": 52, "longest_run": "Our DFT code, HSEsol relaxation (24 atoms, 16 k-points, spin-polarised, 5 steps): 44 min on 32 vCPUs (AMD EPYC)"}, {"method": "PBE0", "program": "our DFT code", "values": {"volume": 18.79, "a": 6.087}, "minus_measured": {"volume": 1.14, "a": 0.126}, "volume_above_measured_percent": 6.5, "magnetic_order": "antiferromagnetic", "vCPU_hours": 16, "longest_run": "Our DFT code, PBE0 single point (24 atoms, 16 k-points, spin-polarised): 5.8 min on 32 vCPUs (Intel Xeon)"}, {"method": "r²SCAN0", "program": "our DFT code", "values": {"volume": 19.03, "a": 6.113}, "minus_measured": {"volume": 1.38, "a": 0.152}, "volume_above_measured_percent": 7.8, "magnetic_order": "antiferromagnetic", "vCPU_hours": 15, "longest_run": "Our DFT code, r²SCAN0 single point (24 atoms, 16 k-points, spin-polarised): 5.8 min on 32 vCPUs (AMD EPYC)"}, {"method": "r²SCANh", "program": "our DFT code", "values": {"volume": 18.67, "a": 6.073}, "minus_measured": {"volume": 1.02, "a": 0.112}, "volume_above_measured_percent": 5.8, "magnetic_order": "antiferromagnetic", "vCPU_hours": 12, "longest_run": "Our DFT code, PBEsol+U search for the lowest filling of the orbitals (12 atoms, 3×3×3 k-mesh, spin-polarised, light settings): 5.0 min on 4 vCPUs (Intel Xeon)"}]}, "without_a_value": [{"methods": ["SCAN in VASP"], "why": "Our set-up doesn't run it."}]}